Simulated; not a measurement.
{"formula": "Bi12TiO20", "space_group": "I23", "property": "permittivity and refractive index", "units": {}, "notes": ["A static permittivity can change greatly with temperature where a phonon is soft.", "An index that is measured with visible or near-infrared light lies above its long-wavelength limit, and the more so the nearer the light is to the gap.", "The starting structure is a calculated one from the Materials Project, with 33 atoms in the primitive cell.", "A method without structure_from relaxed the crystal itself. Its time sums all of its runs on this crystal, with any search of magnetic orders. A method with structure_from starts from that ground state, whose runs its time leaves out, and so does one with relaxed_again_from, which then relaxes the crystal by its own method. Runs on elements and free atoms, which many crystals share, are mostly left out too. Machines differ, so like runs' times can differ severalfold. K-points are counted before symmetry."], "measured": [{"quantity": "static permittivity", "value": 47, "source": "quoted by Matusevich, thesis, 2011"}, {"quantity": "refractive index", "value": 2.563, "conditions": "for light of 633 nm", "source": "quoted by Matusevich, thesis, 2011"}], "calculated": {"hybrid functionals": [{"method": "r²SCAN with independent particles and HSE06's gap, at 589 nm", "program": "dft", "structure_from": "r²SCAN", "calculation": "an absorption spectrum", "qualified_as": {"refractive index": "not at the measured wavelength"}, "values": {"refractive index": 2.43}, "vCPU_hours": 1.5, "longest_run": "r²SCAN single point with independent-particle optics (33 atoms, 32 k-points, 114 empty bands): 6.5 min on 4 vCPUs (AMD EPYC)", "time_is_shared_with": ["r²SCAN with independent particles and HSE06's gap, at long wavelengths"]}, {"method": "r²SCAN with independent particles and HSE06's gap, at long wavelengths", "program": "dft", "structure_from": "r²SCAN", "calculation": "an absorption spectrum", "qualified_as": {"refractive index": "not at the measured wavelength"}, "values": {"refractive index": 2.33}, "vCPU_hours": 1.5, "longest_run": "r²SCAN single point with independent-particle optics (33 atoms, 32 k-points, 114 empty bands): 6.5 min on 4 vCPUs (AMD EPYC)", "time_is_shared_with": ["r²SCAN with independent particles and HSE06's gap, at 589 nm"]}]}}